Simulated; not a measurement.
{"formula": "ErPt3", "space_group": "Pm-3m", "property": "cell", "units": {"volume": "Å³ per atom", "a": "Å"}, "notes": ["The measured volume is a single paper's, mostly at room temperature, and other papers' can differ from it by 1 or 2%.", "A calculated cell leaves out zero-point and thermal expansion, unless its method names them.", "The starting structure is a measured one from the Crystallography Open Database, with 4 atoms in the primitive cell.", "Our PAW files hold the 4f electrons of Er in the core, as those of a trivalent ion, so its 4f moments and levels are left out unless a method treats that shell by name.", "A method without structure_from relaxed the crystal itself. Its time sums all of its runs on this crystal, with any search of magnetic orders. A method with structure_from starts from that ground state, whose runs its time leaves out, and so does one with relaxed_again_from, which then relaxes the crystal by its own method. Runs on elements and free atoms, which many crystals share, are mostly left out too. Machines differ, so like runs' times can differ severalfold. K-points are counted before symmetry."], "measured": [{"quantity": "volume", "value": 16.63, "conditions": "at an unlisted temperature", "source": "Erdmann and Keller, Journal of Solid State Chemistry 7, 40, 1973; COD 1524324"}, {"quantity": "a", "value": 4.052, "conditions": "at an unlisted temperature", "source": "Erdmann and Keller, Journal of Solid State Chemistry 7, 40, 1973; COD 1524324"}], "calculated": {"learned potentials": [{"method": "MACE-MPA-0 (a learned potential that was trained on PBE), at its own relaxed structure and not DFT's", "program": "UPET 0.3.1; MACE 0.3.16; ASE 3.30", "calculation": "a look by learned potentials", "values": {"volume": 17.58}, "minus_measured": {"volume": 0.95}, "vCPU_hours": 0.14, "longest_run": "The learned potentials MACE-MPA-0, PET-MAD, PET-OMat and PET-OMATPES, relaxation in each (1 atom): 28 s on 4 vCPUs (AMD EPYC)", "time_is_shared_with": ["PET-OMat"]}, {"method": "PET-OMat (a learned potential that was trained on PBE), at its own relaxed structure and not DFT's", "program": "UPET 0.3.1; MACE 0.3.16; ASE 3.30", "calculation": "a look by learned potentials", "values": {"volume": 17.19}, "minus_measured": {"volume": 0.56}, "vCPU_hours": 0.14, "longest_run": "The learned potentials MACE-MPA-0, PET-MAD, PET-OMat and PET-OMATPES, relaxation in each (1 atom): 28 s on 4 vCPUs (AMD EPYC)", "time_is_shared_with": ["MACE-MPA-0"]}], "the local density approximation": [{"method": "LDA", "program": "our DFT code", "values": {"volume": 16.07, "a": 4.006}, "minus_measured": {"volume": -0.56, "a": -0.046}, "volume_above_measured_percent": -3.4, "vCPU_hours": 0.042, "longest_run": "Our DFT code, LDA relaxation (4 atoms, 3,456 k-points, 4 steps): 10 s on 4 vCPUs (AMD EPYC)"}], "GGAs": [{"method": "AM05", "program": "VASP 6.6.1", "values": {"volume": 16.37, "a": 4.03}, "minus_measured": {"volume": -0.26, "a": -0.022}, "volume_above_measured_percent": -1.6}, {"method": "BLYP", "program": "our DFT code", "values": {"volume": 18.28, "a": 4.182}, "minus_measured": {"volume": 1.65, "a": 0.13}, "volume_above_measured_percent": 9.9, "vCPU_hours": 0.09, "longest_run": "Our DFT code, BLYP relaxation (4 atoms, 2,916 k-points, 4 steps): 16 s on 4 vCPUs (AMD EPYC)"}, {"method": "PBE", "program": "VASP 6.6.1", "values": {"volume": 17.21, "a": 4.099}, "minus_measured": {"volume": 0.58, "a": 0.047}, "volume_above_measured_percent": 3.5}, {"method": "PBE", "program": "our DFT code", "values": {"volume": 17.21, "a": 4.099}, "minus_measured": {"volume": 0.58, "a": 0.047}, "volume_above_measured_percent": 3.5, "vCPU_hours": 0.047, "longest_run": "Our DFT code, PBE relaxation (4 atoms, 3,456 k-points, 4 steps): 17 s on 4 vCPUs (AMD EPYC)"}, {"method": "PBEsol", "program": "our DFT code", "values": {"volume": 16.45, "a": 4.037}, "minus_measured": {"volume": -0.18, "a": -0.015}, "volume_above_measured_percent": -1.1, "vCPU_hours": 0.046, "longest_run": "Our DFT code, PBEsol relaxation (4 atoms, 3,456 k-points, 4 steps): 11 s on 4 vCPUs (AMD EPYC)"}, {"method": "PBEsol", "program": "VASP 6.6.1", "values": {"volume": 16.46, "a": 4.038}, "minus_measured": {"volume": -0.17, "a": -0.014}, "volume_above_measured_percent": -1.0}, {"method": "revPBE", "program": "our DFT code", "values": {"volume": 17.49, "a": 4.12}, "minus_measured": {"volume": 0.86, "a": 0.068}, "volume_above_measured_percent": 5.2, "vCPU_hours": 0.053, "longest_run": "Our DFT code, revPBE relaxation (4 atoms, 3,456 k-points, 4 steps): 20 s on 4 vCPUs (AMD EPYC)"}, {"method": "RPBE", "program": "our DFT code", "values": {"volume": 17.6, "a": 4.129}, "minus_measured": {"volume": 0.97, "a": 0.077}, "volume_above_measured_percent": 5.8, "vCPU_hours": 0.052, "longest_run": "Our DFT code, RPBE relaxation (4 atoms, 3,456 k-points, 4 steps): 19 s on 4 vCPUs (AMD EPYC)"}], "GGAs with dispersion forces": [{"method": "BEEF-vdW", "program": "VASP 6.6.1", "values": {"volume": 17.56, "a": 4.126}, "minus_measured": {"volume": 0.93, "a": 0.074}, "volume_above_measured_percent": 5.6}, {"method": "optB86b-vdW", "program": "VASP 6.6.1", "values": {"volume": 16.85, "a": 4.07}, "minus_measured": {"volume": 0.22, "a": 0.018}, "volume_above_measured_percent": 1.3}, {"method": "optB88-vdW", "program": "VASP 6.6.1", "values": {"volume": 17.24, "a": 4.101}, "minus_measured": {"volume": 0.61, "a": 0.049}, "volume_above_measured_percent": 3.7}, {"method": "PBE+D3", "program": "our DFT code", "values": {"volume": 16.62, "a": 4.051}, "minus_measured": {"volume": -0.01, "a": -0.001}, "volume_above_measured_percent": -0.1, "vCPU_hours": 0.044, "longest_run": "Our DFT code, PBE+D3 relaxation (4 atoms, 3,456 k-points, 4 steps): 11 s on 4 vCPUs (AMD EPYC)"}, {"method": "rev-vdW-DF2", "program": "VASP 6.6.1", "values": {"volume": 16.89, "a": 4.073}, "minus_measured": {"volume": 0.26, "a": 0.021}, "volume_above_measured_percent": 1.6}, {"method": "revPBE+D3", "program": "our DFT code", "values": {"volume": 16.36, "a": 4.03}, "minus_measured": {"volume": -0.27, "a": -0.022}, "volume_above_measured_percent": -1.6, "vCPU_hours": 0.051, "longest_run": "Our DFT code, revPBE+D3 relaxation (4 atoms, 3,456 k-points, 4 steps): 17 s on 4 vCPUs (AMD EPYC)"}, {"method": "rVV10", "program": "VASP 6.6.1", "values": {"volume": 17.8, "a": 4.145}, "minus_measured": {"volume": 1.17, "a": 0.093}, "volume_above_measured_percent": 7.0}, {"method": "vdW-DF-cx", "program": "VASP 6.6.1", "values": {"volume": 16.59, "a": 4.048}, "minus_measured": {"volume": -0.04, "a": -0.004}, "volume_above_measured_percent": -0.3}, {"method": "vdW-DF2", "program": "VASP 6.6.1", "values": {"volume": 19.05, "a": 4.239}, "minus_measured": {"volume": 2.42, "a": 0.187}, "volume_above_measured_percent": 14.5}, {"method": "vdW-DF3-opt2", "program": "VASP 6.6.1", "values": {"volume": 16.83, "a": 4.068}, "minus_measured": {"volume": 0.2, "a": 0.016}, "volume_above_measured_percent": 1.2}], "meta-GGAs": [{"method": "LAK", "program": "VASP 6.6.1", "values": {"volume": 17.62, "a": 4.131}, "minus_measured": {"volume": 0.99, "a": 0.079}, "volume_above_measured_percent": 6.0}, {"method": "MS2", "program": "VASP 6.6.1", "values": {"volume": 16.34, "a": 4.028}, "minus_measured": {"volume": -0.29, "a": -0.024}, "volume_above_measured_percent": -1.8}, {"method": "OFR2", "program": "VASP 6.6.1", "values": {"volume": 16.56, "a": 4.046}, "minus_measured": {"volume": -0.07, "a": -0.006}, "volume_above_measured_percent": -0.4}, {"method": "revTPSS", "program": "VASP 6.6.1", "values": {"volume": 16.47, "a": 4.039}, "minus_measured": {"volume": -0.16, "a": -0.013}, "volume_above_measured_percent": -1.0}, {"method": "r²SCAN", "program": "our DFT code", "values": {"volume": 16.81, "a": 4.066}, "minus_measured": {"volume": 0.18, "a": 0.014}, "volume_above_measured_percent": 1.1}, {"method": "r²SCAN", "program": "VASP 6.6.1", "values": {"volume": 16.83, "a": 4.068}, "minus_measured": {"volume": 0.2, "a": 0.016}, "volume_above_measured_percent": 1.2}, {"method": "r²SCAN+D3", "program": "our DFT code", "values": {"volume": 16.55, "a": 4.045}, "minus_measured": {"volume": -0.08, "a": -0.007}, "volume_above_measured_percent": -0.5, "vCPU_hours": 0.047, "longest_run": "Our DFT code, r²SCAN+D3 relaxation (4 atoms, 3,456 k-points, 5 steps): 9 s on 4 vCPUs (AMD EPYC)"}, {"method": "r²SCAN+D4", "program": "our DFT code", "values": {"volume": 16.67, "a": 4.055}, "minus_measured": {"volume": 0.04, "a": 0.003}, "volume_above_measured_percent": 0.2, "vCPU_hours": 0.057, "longest_run": "Our DFT code, r²SCAN+D4 relaxation (4 atoms, 3,456 k-points, 6 steps): 16 s on 4 vCPUs (AMD EPYC)"}, {"method": "r²SCAN+rVV10", "program": "our DFT code", "values": {"volume": 16.58, "a": 4.048}, "minus_measured": {"volume": -0.05, "a": -0.004}, "volume_above_measured_percent": -0.3}, {"method": "SCAN", "program": "VASP 6.6.1", "values": {"volume": 16.33, "a": 4.027}, "minus_measured": {"volume": -0.3, "a": -0.025}, "volume_above_measured_percent": -1.8}], "hybrid functionals": [{"method": "B3LYP", "program": "our DFT code", "values": {"volume": 17.71, "a": 4.138}, "minus_measured": {"volume": 1.08, "a": 0.086}, "volume_above_measured_percent": 6.5, "vCPU_hours": 3.3, "longest_run": "Our DFT code, B3LYP single point (4 atoms, 500 k-points, spin-polarised): 4.2 min on 16 vCPUs (Intel Xeon)"}, {"method": "HSE06", "program": "our DFT code", "values": {"volume": 16.73, "a": 4.06}, "minus_measured": {"volume": 0.1, "a": 0.008}, "volume_above_measured_percent": 0.6, "vCPU_hours": 1.4, "longest_run": "Our DFT code, HSE06 single point (4 atoms, 500 k-points, spin-polarised): 1.8 min on 16 vCPUs (Intel Xeon)"}, {"method": "HSE06+D3", "program": "our DFT code", "values": {"volume": 15.95, "a": 3.996}, "minus_measured": {"volume": -0.68, "a": -0.056}, "volume_above_measured_percent": -4.1, "vCPU_hours": 1.3, "longest_run": "Our DFT code, HSE06+D3 relaxation (4 atoms, 500 k-points, 6 steps): 1.7 min on 16 vCPUs (AMD EPYC)"}, {"method": "HSEsol", "program": "our DFT code", "values": {"volume": 16.26, "a": 4.022}, "minus_measured": {"volume": -0.37, "a": -0.03}, "volume_above_measured_percent": -2.2, "vCPU_hours": 1.2, "longest_run": "Our DFT code, HSEsol relaxation (4 atoms, 500 k-points, 5 steps): 94 s on 16 vCPUs (AMD EPYC)"}, {"method": "PBE0", "program": "our DFT code", "values": {"volume": 16.73, "a": 4.06}, "minus_measured": {"volume": 0.1, "a": 0.008}, "volume_above_measured_percent": 0.6, "vCPU_hours": 1.9, "longest_run": "Our DFT code, PBE0 relaxation (4 atoms, 500 k-points, 4 steps): 2.6 min on 16 vCPUs (Intel Xeon)"}, {"method": "r²SCAN0", "program": "our DFT code", "values": {"volume": 16.53, "a": 4.044}, "minus_measured": {"volume": -0.1, "a": -0.008}, "volume_above_measured_percent": -0.6, "vCPU_hours": 1.6, "longest_run": "Our DFT code, r²SCAN0 single point (4 atoms, 500 k-points, spin-polarised): 2.0 min on 16 vCPUs (AMD EPYC)"}, {"method": "r²SCANh", "program": "our DFT code", "values": {"volume": 16.68, "a": 4.056}, "minus_measured": {"volume": 0.05, "a": 0.004}, "volume_above_measured_percent": 0.3, "vCPU_hours": 1.3, "longest_run": "Our DFT code, r²SCANh single point (4 atoms, 500 k-points, spin-polarised): 92 s on 16 vCPUs (AMD EPYC)"}]}, "without_a_value": [{"methods": ["HSE06 in VASP"], "why": "Our set-up doesn't run it."}, {"methods": ["r²SCAN in ABINIT"], "why": "Our set-up doesn't run it."}, {"methods": ["r²SCAN-L in VASP"], "why": "Our set-up doesn't run it."}]}